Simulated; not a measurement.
{"formula": "Ca", "space_group": "Fm-3m", "property": "sound and Debye temperature", "units": {"longitudinal speed of sound": "km/s", "transverse speed of sound": "km/s", "Debye temperature": "K"}, "notes": ["The starting structure is a measured one from the Crystallography Open Database, with 1 atom in the primitive cell.", "Each ground state has the lowest of a few collinear magnetic orders, which needn't be the real crystal's.", "A method without structure_from relaxed the crystal itself. Its time sums all of its runs on this crystal, with any search of magnetic orders. A method with structure_from starts from that ground state, whose runs its time leaves out, and so does one with relaxed_again_from, which then relaxes the crystal by its own method. Runs on elements and free atoms, which many crystals share, are mostly left out too. Machines differ, so like runs' times can differ severalfold. K-points are counted before symmetry."], "notes_on_several_methods": [{"methods": ["B3LYP, from the polycrystal's moduli", "PBE0, from the polycrystal's moduli", "r²SCAN0, from the polycrystal's moduli", "r²SCANh, from the polycrystal's moduli"], "note": "With unscreened exchange a metal's shear constants may be further off."}], "caution": "Some of these results are doubtful; see the notes after them.", "measured": [{"quantity": "longitudinal speed of sound", "value": 4.39, "source": "quoted by Marsh, LASL Shock Hugoniot Data, 1980"}, {"quantity": "transverse speed of sound", "value": 2.49, "source": "quoted by Marsh, LASL Shock Hugoniot Data, 1980"}, {"quantity": "Debye temperature", "value": 229, "conditions": "from the low-temperature heat capacity", "source": "Roberts, Proceedings of the Physical Society Section B, 1957"}], "calculated": {"the local density approximation": [{"method": "LDA, from the elastic constants", "program": "our DFT code", "structure_from": "LDA", "calculation": "Christoffel's equation for sound", "values": {"longitudinal speed of sound": 4.04, "transverse speed of sound": 2.0, "Debye temperature": 194}, "minus_measured": {"longitudinal speed of sound": -0.35, "transverse speed of sound": -0.49, "Debye temperature": -35}, "vCPU_hours": 0.0089, "longest_run": "Our DFT code, LDA relaxation in a fixed cell for the elastic constants (1 atom, 22×22×22 k-mesh, 1 step): 4 s on 4 vCPUs (AMD EPYC)"}], "GGAs": [{"method": "AM05, from the elastic constants", "program": "VASP 6.6.1", "structure_from": "AM05", "calculation": "Christoffel's equation for sound", "values": {"longitudinal speed of sound": 4.2, "transverse speed of sound": 2.26, "Debye temperature": 212}, "minus_measured": {"longitudinal speed of sound": -0.19, "transverse speed of sound": -0.23, "Debye temperature": -17}}, {"method": "BLYP, from the elastic constants", "program": "our DFT code", "structure_from": "BLYP", "calculation": "Christoffel's equation for sound", "values": {"longitudinal speed of sound": 3.87, "transverse speed of sound": 1.97, "Debye temperature": 186}, "minus_measured": {"longitudinal speed of sound": -0.52, "transverse speed of sound": -0.52, "Debye temperature": -43}, "vCPU_hours": 0.01, "longest_run": "Our DFT code, BLYP relaxation in a fixed cell for the elastic constants (1 atom, 21×21×21 k-mesh, 1 step): 5 s on 4 vCPUs (AMD EPYC)"}, {"method": "PBE, from the elastic constants", "program": "our DFT code", "structure_from": "PBE", "calculation": "Christoffel's equation for sound", "values": {"longitudinal speed of sound": 4.2, "transverse speed of sound": 2.26, "Debye temperature": 210}, "minus_measured": {"longitudinal speed of sound": -0.19, "transverse speed of sound": -0.23, "Debye temperature": -19}, "vCPU_hours": 0.027, "longest_run": "Our DFT code, PBE relaxation in a fixed cell for the elastic constants (1 atom, 21×21×21 k-mesh, 1 step): 12 s on 4 vCPUs (Intel Xeon)"}, {"method": "PBEsol, from the elastic constants", "program": "our DFT code", "structure_from": "PBEsol", "calculation": "Christoffel's equation for sound", "values": {"longitudinal speed of sound": 4.12, "transverse speed of sound": 2.18, "Debye temperature": 206}, "minus_measured": {"longitudinal speed of sound": -0.27, "transverse speed of sound": -0.31, "Debye temperature": -23}, "vCPU_hours": 0.0089, "longest_run": "Our DFT code, PBEsol relaxation in a fixed cell for the elastic constants (1 atom, 21×21×21 k-mesh, 1 step): 4 s on 4 vCPUs (AMD EPYC)"}, {"method": "revPBE, from the elastic constants", "program": "our DFT code", "structure_from": "revPBE", "calculation": "Christoffel's equation for sound", "values": {"longitudinal speed of sound": 4.24, "transverse speed of sound": 2.34, "Debye temperature": 213}, "minus_measured": {"longitudinal speed of sound": -0.15, "transverse speed of sound": -0.15, "Debye temperature": -16}, "vCPU_hours": 0.0089, "longest_run": "Our DFT code, revPBE relaxation in a fixed cell for the elastic constants (1 atom, 21×21×21 k-mesh, 1 step): 4 s on 4 vCPUs (AMD EPYC)"}, {"method": "RPBE, from the elastic constants", "program": "our DFT code", "structure_from": "RPBE", "calculation": "Christoffel's equation for sound", "values": {"longitudinal speed of sound": 4.25, "transverse speed of sound": 2.35, "Debye temperature": 213}, "minus_measured": {"longitudinal speed of sound": -0.14, "transverse speed of sound": -0.14, "Debye temperature": -16}, "vCPU_hours": 0.01, "longest_run": "Our DFT code, RPBE relaxation in a fixed cell for the elastic constants (1 atom, 21×21×21 k-mesh, 1 step): 5 s on 4 vCPUs (AMD EPYC)"}], "GGAs with dispersion forces": [{"method": "BEEF-vdW, from the elastic constants", "program": "VASP 6.6.1", "structure_from": "BEEF-vdW", "calculation": "Christoffel's equation for sound", "values": {"longitudinal speed of sound": 4.23, "transverse speed of sound": 2.33, "Debye temperature": 213}, "minus_measured": {"longitudinal speed of sound": -0.16, "transverse speed of sound": -0.16, "Debye temperature": -16}}, {"method": "optB86b-vdW, from the elastic constants", "program": "VASP 6.6.1", "structure_from": "optB86b-vdW", "calculation": "Christoffel's equation for sound", "values": {"longitudinal speed of sound": 4.1, "transverse speed of sound": 2.16, "Debye temperature": 205}, "minus_measured": {"longitudinal speed of sound": -0.29, "transverse speed of sound": -0.33, "Debye temperature": -24}}, {"method": "optB88-vdW, from the elastic constants", "program": "VASP 6.6.1", "structure_from": "optB88-vdW", "calculation": "Christoffel's equation for sound", "values": {"longitudinal speed of sound": 4.0, "transverse speed of sound": 2.04, "Debye temperature": 195}, "minus_measured": {"longitudinal speed of sound": -0.39, "transverse speed of sound": -0.45, "Debye temperature": -34}}, {"method": "PBE+D3, from the elastic constants", "program": "our DFT code", "structure_from": "PBE+D3", "calculation": "Christoffel's equation for sound", "values": {"longitudinal speed of sound": 4.13, "transverse speed of sound": 2.18, "Debye temperature": 206}, "minus_measured": {"longitudinal speed of sound": -0.26, "transverse speed of sound": -0.31, "Debye temperature": -23}, "vCPU_hours": 0.022, "longest_run": "Our DFT code, PBE+D3 relaxation in a fixed cell for the elastic constants (1 atom, 21×21×21 k-mesh, 1 step): 11 s on 4 vCPUs (Intel Xeon)"}, {"method": "rev-vdW-DF2, from the elastic constants", "program": "VASP 6.6.1", "structure_from": "rev-vdW-DF2", "calculation": "Christoffel's equation for sound", "values": {"longitudinal speed of sound": 4.06, "transverse speed of sound": 2.12, "Debye temperature": 201}, "minus_measured": {"longitudinal speed of sound": -0.33, "transverse speed of sound": -0.37, "Debye temperature": -28}}, {"method": "revPBE+D3, from the elastic constants", "program": "our DFT code", "structure_from": "revPBE+D3", "calculation": "Christoffel's equation for sound", "values": {"longitudinal speed of sound": 4.15, "transverse speed of sound": 2.23, "Debye temperature": 210}, "minus_measured": {"longitudinal speed of sound": -0.24, "transverse speed of sound": -0.26, "Debye temperature": -19}, "vCPU_hours": 0.0089, "longest_run": "Our DFT code, revPBE+D3 relaxation in a fixed cell for the elastic constants (1 atom, 21×21×21 k-mesh, 1 step): 4 s on 4 vCPUs (AMD EPYC)"}, {"method": "rVV10, from the elastic constants", "program": "VASP 6.6.1", "structure_from": "rVV10", "calculation": "Christoffel's equation for sound", "values": {"longitudinal speed of sound": 4.13, "transverse speed of sound": 2.13, "Debye temperature": 203}, "minus_measured": {"longitudinal speed of sound": -0.26, "transverse speed of sound": -0.36, "Debye temperature": -26}}, {"method": "vdW-DF-cx, from the elastic constants", "program": "VASP 6.6.1", "structure_from": "vdW-DF-cx", "calculation": "Christoffel's equation for sound", "values": {"longitudinal speed of sound": 4.14, "transverse speed of sound": 2.23, "Debye temperature": 209}, "minus_measured": {"longitudinal speed of sound": -0.25, "transverse speed of sound": -0.26, "Debye temperature": -20}}, {"method": "vdW-DF2, from the elastic constants", "program": "VASP 6.6.1", "structure_from": "vdW-DF2", "calculation": "Christoffel's equation for sound", "values": {"longitudinal speed of sound": 3.99, "transverse speed of sound": 1.96, "Debye temperature": 187}, "minus_measured": {"longitudinal speed of sound": -0.4, "transverse speed of sound": -0.53, "Debye temperature": -42}}, {"method": "vdW-DF3-opt2, from the elastic constants", "program": "VASP 6.6.1", "structure_from": "vdW-DF3-opt2", "calculation": "Christoffel's equation for sound", "values": {"longitudinal speed of sound": 4.03, "transverse speed of sound": 2.08, "Debye temperature": 199}, "minus_measured": {"longitudinal speed of sound": -0.36, "transverse speed of sound": -0.41, "Debye temperature": -30}}], "meta-GGAs": [{"method": "LAK, from the elastic constants", "program": "VASP 6.6.1", "structure_from": "LAK", "calculation": "Christoffel's equation for sound", "values": {"longitudinal speed of sound": 4.58, "transverse speed of sound": 2.55, "Debye temperature": 229}, "minus_measured": {"longitudinal speed of sound": 0.19, "transverse speed of sound": 0.06, "Debye temperature": 0}}, {"method": "MS2, from the elastic constants", "program": "VASP 6.6.1", "structure_from": "MS2", "calculation": "Christoffel's equation for sound", "magnetic_order_of_its_ground_state": "ferromagnetic, undecided", "notes": ["In our tests on magnetic metals, MS2's runs in VASP on one structure settled in states up to 0.17 eV per atom apart."], "values": {"longitudinal speed of sound": 4.52, "transverse speed of sound": 2.55, "Debye temperature": 231}, "minus_measured": {"longitudinal speed of sound": 0.13, "transverse speed of sound": 0.06, "Debye temperature": 2}}, {"method": "OFR2, from the elastic constants", "program": "VASP 6.6.1", "structure_from": "OFR2", "calculation": "Christoffel's equation for sound", "values": {"longitudinal speed of sound": 4.48, "transverse speed of sound": 2.47, "Debye temperature": 227}, "minus_measured": {"longitudinal speed of sound": 0.09, "transverse speed of sound": -0.02, "Debye temperature": -2}}, {"method": "revTPSS, from the elastic constants", "program": "VASP 6.6.1", "structure_from": "revTPSS", "calculation": "Christoffel's equation for sound", "values": {"longitudinal speed of sound": 4.3, "transverse speed of sound": 2.37, "Debye temperature": 219}, "minus_measured": {"longitudinal speed of sound": -0.09, "transverse speed of sound": -0.12, "Debye temperature": -10}}, {"method": "r²SCAN+D3, from the elastic constants", "program": "our DFT code", "structure_from": "r²SCAN+D3", "calculation": "Christoffel's equation for sound", "values": {"longitudinal speed of sound": 4.38, "transverse speed of sound": 2.4, "Debye temperature": 219}, "minus_measured": {"longitudinal speed of sound": -0.01, "transverse speed of sound": -0.09, "Debye temperature": -10}, "vCPU_hours": 0.062, "longest_run": "Our DFT code, r²SCAN+D3 relaxation in a fixed cell for the elastic constants (1 atom, 21×21×21 k-mesh, 1 step): 7 s on 16 vCPUs (Intel Xeon)"}, {"method": "r²SCAN+D4, from the elastic constants", "program": "our DFT code", "structure_from": "r²SCAN+D4", "calculation": "Christoffel's equation for sound", "values": {"longitudinal speed of sound": 4.51, "transverse speed of sound": 2.4, "Debye temperature": 219}, "minus_measured": {"longitudinal speed of sound": 0.12, "transverse speed of sound": -0.09, "Debye temperature": -10}, "vCPU_hours": 0.071, "longest_run": "Our DFT code, r²SCAN+D4 relaxation in a fixed cell for the elastic constants (1 atom, 21×21×21 k-mesh, 1 step): 9 s on 16 vCPUs (AMD EPYC)"}, {"method": "r²SCAN+rVV10, from the elastic constants", "program": "our DFT code", "structure_from": "r²SCAN+rVV10", "calculation": "Christoffel's equation for sound", "values": {"longitudinal speed of sound": 4.39, "transverse speed of sound": 2.41, "Debye temperature": 219}, "minus_measured": {"longitudinal speed of sound": 0.0, "transverse speed of sound": -0.08, "Debye temperature": -10}, "vCPU_hours": 0.076, "longest_run": "Our DFT code, r²SCAN+rVV10 relaxation in a fixed cell for the elastic constants (1 atom, 21×21×21 k-mesh, 1 step): 10 s on 16 vCPUs (Intel Xeon)"}, {"method": "r²SCAN, from the elastic constants", "program": "our DFT code", "structure_from": "r²SCAN", "calculation": "Christoffel's equation for sound", "values": {"longitudinal speed of sound": 4.39, "transverse speed of sound": 2.41, "Debye temperature": 219}, "minus_measured": {"longitudinal speed of sound": 0.0, "transverse speed of sound": -0.08, "Debye temperature": -10}, "vCPU_hours": 0.049, "longest_run": "Our DFT code, r²SCAN relaxation in a fixed cell for the elastic constants (1 atom, 21×21×21 k-mesh, 1 step): 7 s on 16 vCPUs (AMD EPYC)"}, {"method": "r²SCAN, from the elastic constants", "program": "VASP 6.6.1", "structure_from": "r²SCAN", "calculation": "Christoffel's equation for sound", "values": {"longitudinal speed of sound": 4.4, "transverse speed of sound": 2.43, "Debye temperature": 220}, "minus_measured": {"longitudinal speed of sound": 0.01, "transverse speed of sound": -0.06, "Debye temperature": -9}}], "hybrid functionals": [{"method": "B3LYP, from the polycrystal's moduli", "program": "our DFT code", "structure_from": "B3LYP", "calculation": "small strains in a hybrid", "notes": ["Our DFT code strained the relaxed crystal in B3LYP. Its stresses are corrected for a coarse k-mesh by runs of r²SCAN."], "caution": "Some of these results are doubtful; see the notes after them.", "values": {"Debye temperature": 236}, "minus_measured": {"Debye temperature": 7}, "vCPU_hours": 0.68, "longest_run": "Our DFT code, B3LYP single point for the elastic constants (1 atom, 11×11×11 k-mesh): 49 s on 16 vCPUs (Intel Xeon)", "notes_on_the_results": {"notes": ["With 1,331 k-points on the coarse mesh in place of 1,024, the bulk and shear moduli are 15.6 and 8.7 GPa, and single strains' stiffnesses move by up to 11%."]}}, {"method": "HSE06+D3, from the polycrystal's moduli", "program": "our DFT code", "structure_from": "HSE06+D3", "calculation": "small strains in HSE06", "notes": ["Our DFT code strained the relaxed crystal in HSE06+D3. Its stresses are corrected for a coarse k-mesh by runs of r²SCAN+rVV10."], "caution": "Some of these results are doubtful; see the notes after them.", "values": {"Debye temperature": 244}, "minus_measured": {"Debye temperature": 15}, "vCPU_hours": 0.47, "longest_run": "Our DFT code, HSE06+D3 single point for the elastic constants (1 atom, 11×11×11 k-mesh): 35 s on 16 vCPUs (Intel Xeon)", "notes_on_the_results": {"notes": ["With 1,331 k-points on the coarse mesh in place of 1,000, the bulk and shear moduli are 18.2 and 10.1 GPa, and single strains' stiffnesses move by up to 6%."]}}, {"method": "HSE06, from the polycrystal's moduli", "program": "our DFT code", "structure_from": "HSE06", "calculation": "small strains in HSE06", "notes": ["Our DFT code strained the relaxed crystal in HSE06. Its stresses are corrected for a coarse k-mesh by runs of r²SCAN."], "caution": "Some of these results are doubtful; see the notes after them.", "values": {"Debye temperature": 239}, "minus_measured": {"Debye temperature": 10}, "vCPU_hours": 0.65, "longest_run": "Our DFT code, HSE06 relaxation in a fixed cell for the elastic constants (1 atom, 1,024 k-points, 1 step): 45 s on 16 vCPUs (AMD EPYC)", "notes_on_the_results": {"notes": ["With 1,331 k-points on the coarse mesh in place of 1,024, the bulk and shear moduli are 16.9 and 9.5 GPa, and single strains' stiffnesses move by up to 5%."]}}, {"method": "HSEsol, from the polycrystal's moduli", "program": "our DFT code", "structure_from": "HSEsol", "calculation": "small strains in a hybrid", "notes": ["Our DFT code strained the relaxed crystal in HSEsol. Its stresses are corrected for a coarse k-mesh by runs of r²SCAN."], "caution": "Some of these results are doubtful; see the notes after them.", "values": {"Debye temperature": 240}, "minus_measured": {"Debye temperature": 11}, "vCPU_hours": 0.62, "longest_run": "Our DFT code, HSEsol single point for the elastic constants (1 atom, 11×11×11 k-mesh): 40 s on 16 vCPUs (Intel Xeon)", "notes_on_the_results": {"notes": ["With 1,331 k-points on the coarse mesh in place of 1,024, the bulk and shear moduli are 17.4 and 9.7 GPa, and single strains' stiffnesses move by up to 5%."]}}, {"method": "PBE0, from the polycrystal's moduli", "program": "our DFT code", "structure_from": "PBE0", "calculation": "small strains in a hybrid", "notes": ["Our DFT code strained the relaxed crystal in PBE0. Its stresses are corrected for a coarse k-mesh by runs of r²SCAN."], "caution": "Some of these results are doubtful; see the notes after them.", "values": {"Debye temperature": 256}, "minus_measured": {"Debye temperature": 27}, "vCPU_hours": 0.52, "longest_run": "Our DFT code, PBE0 relaxation in a fixed cell for the elastic constants (1 atom, 1,024 k-points, 1 step): 31 s on 16 vCPUs (AMD EPYC)", "notes_on_the_results": {"notes": ["With 1,331 k-points on the coarse mesh in place of 1,024, the bulk and shear moduli are 16.5 and 9.2 GPa, and single strains' stiffnesses move by up to 28%."]}}, {"method": "r²SCAN0, from the polycrystal's moduli", "program": "our DFT code", "structure_from": "r²SCAN0", "calculation": "small strains in a hybrid", "notes": ["Our DFT code strained the relaxed crystal in r²SCAN0. Its stresses are corrected for a coarse k-mesh by runs of r²SCAN."], "caution": "Some of these results are doubtful; see the notes after them.", "values": {"Debye temperature": 259}, "minus_measured": {"Debye temperature": 30}, "vCPU_hours": 0.97, "longest_run": "Our DFT code, r²SCAN0 single point for the elastic constants (1 atom, 11×11×11 k-mesh): 59 s on 16 vCPUs (Intel Xeon)", "notes_on_the_results": {"notes": ["With 1,331 k-points on the coarse mesh in place of 1,024, the bulk and shear moduli are 16.9 and 9.0 GPa, and single strains' stiffnesses move by up to 31%."]}}, {"method": "r²SCANh, from the polycrystal's moduli", "program": "our DFT code", "structure_from": "r²SCANh", "calculation": "small strains in a hybrid", "notes": ["Our DFT code strained the relaxed crystal in r²SCANh. Its stresses are corrected for a coarse k-mesh by runs of r²SCAN."], "caution": "Some of these results are doubtful; see the notes after them.", "values": {"Debye temperature": 242}, "minus_measured": {"Debye temperature": 13}, "vCPU_hours": 0.94, "longest_run": "Our DFT code, r²SCANh relaxation in a fixed cell for the elastic constants (1 atom, 1,024 k-points, 1 step): 1.7 min on 16 vCPUs (Intel Xeon)", "notes_on_the_results": {"notes": ["With 1,331 k-points on the coarse mesh in place of 1,024, the bulk and shear moduli are 17.5 and 9.5 GPa, and single strains' stiffnesses move by up to 7%."]}}]}, "without_a_value": [{"methods": ["Christoffel's equation for sound, on SCAN in VASP"], "why": "Our set-up doesn't run it: It has no ground state to start from. The electrons did not reach self-consistency."}], "notes_on_the_results": {"notes_on_several_methods": [{"methods": ["B3LYP, from the polycrystal's moduli", "HSE06+D3, from the polycrystal's moduli", "HSE06, from the polycrystal's moduli", "HSEsol, from the polycrystal's moduli", "PBE0, from the polycrystal's moduli", "r²SCAN0, from the polycrystal's moduli", "r²SCANh, from the polycrystal's moduli"], "note": "r²SCAN has next to no gap there, so that correction is rough."}]}}